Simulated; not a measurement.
{"formula": "Mo", "space_group": "Im-3m", "property": "sound and Debye temperature", "units": {"Debye temperature": "K"}, "notes": ["The starting structure is a measured one from the Crystallography Open Database, with 1 atom in the primitive cell.", "A method without structure_from relaxed the crystal itself. Its time sums all of its runs on this crystal, with any search of magnetic orders. A method with structure_from starts from that ground state, whose runs its time leaves out, and so does one with relaxed_again_from, which then relaxes the crystal by its own method. Runs on elements and free atoms, which many crystals share, are mostly left out too. Machines differ, so like runs' times can differ severalfold. K-points are counted before symmetry."], "caution": "Some of these results are doubtful; see the notes after them.", "measured": [{"quantity": "Debye temperature", "value": 474, "conditions": "from the elastic constants, on a single crystal", "source": "Featherston and Neighbours, Physical Review, 1963"}], "calculated": {"the local density approximation": [{"method": "LDA, from the elastic constants", "program": "our DFT code", "structure_from": "LDA", "calculation": "Christoffel's equation for sound", "values": {"Debye temperature": 469}, "minus_measured": {"Debye temperature": -5}, "vCPU_hours": 0.027, "longest_run": "Our DFT code, LDA relaxation in a fixed cell for the elastic constants (1 atom, 30×30×30 k-mesh, 1 step): 18 s on 4 vCPUs (Intel Xeon)"}], "GGAs": [{"method": "AM05, from the elastic constants", "program": "VASP 6.6.1", "structure_from": "AM05", "calculation": "Christoffel's equation for sound", "values": {"Debye temperature": 470}, "minus_measured": {"Debye temperature": -4}}, {"method": "BLYP, from the elastic constants", "program": "our DFT code", "structure_from": "BLYP", "calculation": "Christoffel's equation for sound", "values": {"Debye temperature": 419}, "minus_measured": {"Debye temperature": -55}, "vCPU_hours": 0.014, "longest_run": "Our DFT code, BLYP relaxation in a fixed cell for the elastic constants (1 atom, 29×29×29 k-mesh, 1 step): 7 s on 4 vCPUs (AMD EPYC)"}, {"method": "PBE, from the elastic constants", "program": "our DFT code", "structure_from": "PBE", "calculation": "Christoffel's equation for sound", "values": {"Debye temperature": 454}, "minus_measured": {"Debye temperature": -20}, "vCPU_hours": 0.027, "longest_run": "Our DFT code, PBE relaxation in a fixed cell for the elastic constants (1 atom, 30×30×30 k-mesh, 1 step): 18 s on 4 vCPUs (Intel Xeon)"}, {"method": "PBEsol, from the elastic constants", "program": "our DFT code", "structure_from": "PBEsol", "calculation": "Christoffel's equation for sound", "values": {"Debye temperature": 466}, "minus_measured": {"Debye temperature": -8}, "vCPU_hours": 0.024, "longest_run": "Our DFT code, PBEsol relaxation in a fixed cell for the elastic constants (1 atom, 30×30×30 k-mesh, 1 step): 16 s on 4 vCPUs (Intel Xeon)"}, {"method": "revPBE, from the elastic constants", "program": "our DFT code", "structure_from": "revPBE", "calculation": "Christoffel's equation for sound", "values": {"Debye temperature": 450}, "minus_measured": {"Debye temperature": -24}, "vCPU_hours": 0.014, "longest_run": "Our DFT code, revPBE relaxation in a fixed cell for the elastic constants (1 atom, 30×30×30 k-mesh, 1 step): 7 s on 4 vCPUs (AMD EPYC)"}, {"method": "RPBE, from the elastic constants", "program": "our DFT code", "structure_from": "RPBE", "calculation": "Christoffel's equation for sound", "values": {"Debye temperature": 448}, "minus_measured": {"Debye temperature": -26}, "vCPU_hours": 0.014, "longest_run": "Our DFT code, RPBE relaxation in a fixed cell for the elastic constants (1 atom, 30×30×30 k-mesh, 1 step): 7 s on 4 vCPUs (AMD EPYC)"}], "GGAs with dispersion forces": [{"method": "BEEF-vdW, from the elastic constants", "program": "VASP 6.6.1", "structure_from": "BEEF-vdW", "calculation": "Christoffel's equation for sound", "values": {"Debye temperature": 455}, "minus_measured": {"Debye temperature": -19}}, {"method": "optB86b-vdW, from the elastic constants", "program": "VASP 6.6.1", "structure_from": "optB86b-vdW", "calculation": "Christoffel's equation for sound", "values": {"Debye temperature": 458}, "minus_measured": {"Debye temperature": -16}}, {"method": "optB88-vdW, from the elastic constants", "program": "VASP 6.6.1", "structure_from": "optB88-vdW", "calculation": "Christoffel's equation for sound", "values": {"Debye temperature": 447}, "minus_measured": {"Debye temperature": -27}}, {"method": "PBE+D3, from the elastic constants", "program": "our DFT code", "structure_from": "PBE+D3", "calculation": "Christoffel's equation for sound", "values": {"Debye temperature": 471}, "minus_measured": {"Debye temperature": -3}, "vCPU_hours": 0.013, "longest_run": "Our DFT code, PBE+D3 relaxation in a fixed cell for the elastic constants (1 atom, 30×30×30 k-mesh, 1 step): 6 s on 4 vCPUs (AMD EPYC)"}, {"method": "rev-vdW-DF2, from the elastic constants", "program": "VASP 6.6.1", "structure_from": "rev-vdW-DF2", "calculation": "Christoffel's equation for sound", "values": {"Debye temperature": 458}, "minus_measured": {"Debye temperature": -16}}, {"method": "revPBE+D3, from the elastic constants", "program": "our DFT code", "structure_from": "revPBE+D3", "calculation": "Christoffel's equation for sound", "values": {"Debye temperature": 483}, "minus_measured": {"Debye temperature": 9}, "vCPU_hours": 0.013, "longest_run": "Our DFT code, revPBE+D3 relaxation in a fixed cell for the elastic constants (1 atom, 30×30×30 k-mesh, 1 step): 6 s on 4 vCPUs (AMD EPYC)"}, {"method": "rVV10, from the elastic constants", "program": "VASP 6.6.1", "structure_from": "rVV10", "calculation": "Christoffel's equation for sound", "values": {"Debye temperature": 456}, "minus_measured": {"Debye temperature": -18}}, {"method": "vdW-DF-cx, from the elastic constants", "program": "VASP 6.6.1", "structure_from": "vdW-DF-cx", "calculation": "Christoffel's equation for sound", "values": {"Debye temperature": 464}, "minus_measured": {"Debye temperature": -10}}, {"method": "vdW-DF2, from the elastic constants", "program": "VASP 6.6.1", "structure_from": "vdW-DF2", "calculation": "Christoffel's equation for sound", "values": {"Debye temperature": 428}, "minus_measured": {"Debye temperature": -46}}, {"method": "vdW-DF3-opt2, from the elastic constants", "program": "VASP 6.6.1", "structure_from": "vdW-DF3-opt2", "calculation": "Christoffel's equation for sound", "values": {"Debye temperature": 459}, "minus_measured": {"Debye temperature": -15}}], "meta-GGAs": [{"method": "LAK, from the elastic constants", "program": "VASP 6.6.1", "structure_from": "LAK", "calculation": "Christoffel's equation for sound", "values": {"Debye temperature": 454}, "minus_measured": {"Debye temperature": -20}}, {"method": "MS2, from the elastic constants", "program": "VASP 6.6.1", "structure_from": "MS2", "calculation": "Christoffel's equation for sound", "values": {"Debye temperature": 475}, "minus_measured": {"Debye temperature": 1}}, {"method": "OFR2, from the elastic constants", "program": "VASP 6.6.1", "structure_from": "OFR2", "calculation": "Christoffel's equation for sound", "values": {"Debye temperature": 464}, "minus_measured": {"Debye temperature": -10}}, {"method": "revTPSS, from the elastic constants", "program": "VASP 6.6.1", "structure_from": "revTPSS", "calculation": "Christoffel's equation for sound", "values": {"Debye temperature": 476}, "minus_measured": {"Debye temperature": 2}}, {"method": "r²SCAN+D3, from the elastic constants", "program": "our DFT code", "structure_from": "r²SCAN+D3", "calculation": "Christoffel's equation for sound", "values": {"Debye temperature": 475}, "minus_measured": {"Debye temperature": 1}, "vCPU_hours": 0.071, "longest_run": "Our DFT code, r²SCAN+D3 relaxation in a fixed cell for the elastic constants (1 atom, 30×30×30 k-mesh, 1 step): 11 s on 16 vCPUs (AMD EPYC)"}, {"method": "r²SCAN+D4, from the elastic constants", "program": "our DFT code", "structure_from": "r²SCAN+D4", "calculation": "Christoffel's equation for sound", "values": {"Debye temperature": 471}, "minus_measured": {"Debye temperature": -3}, "vCPU_hours": 0.1, "longest_run": "Our DFT code, r²SCAN+D4 relaxation in a fixed cell for the elastic constants (1 atom, 30×30×30 k-mesh, 1 step): 12 s on 16 vCPUs (AMD EPYC)"}, {"method": "r²SCAN+rVV10, from the elastic constants", "program": "our DFT code", "structure_from": "r²SCAN+rVV10", "calculation": "Christoffel's equation for sound", "values": {"Debye temperature": 473}, "minus_measured": {"Debye temperature": -1}, "vCPU_hours": 0.084, "longest_run": "Our DFT code, r²SCAN+rVV10 relaxation in a fixed cell for the elastic constants (1 atom, 30×30×30 k-mesh, 1 step): 10 s on 16 vCPUs (Intel Xeon)"}, {"method": "r²SCAN, from the elastic constants", "program": "our DFT code", "structure_from": "r²SCAN", "calculation": "Christoffel's equation for sound", "values": {"Debye temperature": 467}, "minus_measured": {"Debye temperature": -7}, "vCPU_hours": 0.076, "longest_run": "Our DFT code, r²SCAN relaxation in a fixed cell for the elastic constants (1 atom, 30×30×30 k-mesh, 1 step): 48 s on 4 vCPUs (AMD EPYC 7R43)"}, {"method": "r²SCAN, from the elastic constants", "program": "VASP 6.6.1", "structure_from": "r²SCAN", "calculation": "Christoffel's equation for sound", "values": {"Debye temperature": 465}, "minus_measured": {"Debye temperature": -9}}, {"method": "SCAN, from the elastic constants", "program": "VASP 6.6.1", "structure_from": "SCAN", "calculation": "Christoffel's equation for sound", "values": {"Debye temperature": 470}, "minus_measured": {"Debye temperature": -4}}], "hybrid functionals": [{"method": "B3LYP, from the polycrystal's moduli", "program": "our DFT code", "structure_from": "B3LYP", "calculation": "small strains in a hybrid", "notes": ["Our DFT code strained the relaxed crystal in B3LYP. Its stresses are corrected for a coarse k-mesh by runs of r²SCAN.", "With unscreened exchange a metal's shear constants may be further off."], "caution": "Some of these results are doubtful; see the notes after them.", "values": {"Debye temperature": 455}, "minus_measured": {"Debye temperature": -19}, "vCPU_hours": 1.5, "longest_run": "Our DFT code, B3LYP single point for the elastic constants (1 atom, 16×16×16 k-mesh): 2.5 min on 16 vCPUs (Intel Xeon)", "notes_on_the_results": {"notes": ["With 4,096 k-points on the coarse mesh in place of 2,744, the bulk and shear moduli are 261 and 126 GPa, and single strains' stiffnesses move by up to 7%."]}}, {"method": "HSE06+D3, from the polycrystal's moduli", "program": "our DFT code", "structure_from": "HSE06+D3", "calculation": "small strains in HSE06", "notes": ["Our DFT code strained the relaxed crystal in HSE06+D3. Its stresses are corrected for a coarse k-mesh by runs of r²SCAN+rVV10."], "caution": "Some of these results are doubtful; see the notes after them.", "values": {"Debye temperature": 521}, "minus_measured": {"Debye temperature": 47}, "vCPU_hours": 2.0, "longest_run": "Our DFT code, HSE06+D3 single point for the elastic constants (1 atom, 17×17×17 k-mesh): 2.7 min on 16 vCPUs (AMD EPYC)", "notes_on_the_results": {"notes": ["With 4,913 k-points on the coarse mesh in place of 3,375, the bulk and shear moduli are 314 and 161 GPa, and single strains' stiffnesses move by up to 2%."]}}, {"method": "HSE06, from the polycrystal's moduli", "program": "our DFT code", "structure_from": "HSE06", "calculation": "small strains in HSE06", "notes": ["Our DFT code strained the relaxed crystal in HSE06. Its stresses are corrected for a coarse k-mesh by runs of r²SCAN."], "caution": "Some of these results are doubtful; see the notes after them.", "values": {"Debye temperature": 501}, "minus_measured": {"Debye temperature": 27}, "vCPU_hours": 1.1, "longest_run": "Our DFT code, HSE06 single point for the elastic constants (1 atom, 16×16×16 k-mesh): 61 s on 16 vCPUs (AMD EPYC)", "notes_on_the_results": {"notes": ["With 4,096 k-points on the coarse mesh in place of 2,744, the bulk and shear moduli are 289 and 141 GPa, and single strains' stiffnesses move by up to 6%."]}}, {"method": "HSEsol, from the polycrystal's moduli", "program": "our DFT code", "structure_from": "HSEsol", "calculation": "small strains in a hybrid", "notes": ["Our DFT code strained the relaxed crystal in HSEsol. Its stresses are corrected for a coarse k-mesh by runs of r²SCAN."], "caution": "Some of these results are doubtful; see the notes after them.", "values": {"Debye temperature": 504}, "minus_measured": {"Debye temperature": 30}, "vCPU_hours": 2.3, "longest_run": "Our DFT code, HSEsol single point for the elastic constants (1 atom, 17×17×17 k-mesh): 2.3 min on 16 vCPUs (Intel Xeon)", "notes_on_the_results": {"notes": ["With 4,913 k-points on the coarse mesh in place of 3,375, the bulk and shear moduli are 304 and 151 GPa, and single strains' stiffnesses move by up to 4%."]}}, {"method": "r²SCANh, from the polycrystal's moduli", "program": "our DFT code", "structure_from": "r²SCANh", "calculation": "small strains in a hybrid", "notes": ["Our DFT code strained the relaxed crystal in r²SCANh. Its stresses are corrected for a coarse k-mesh by runs of r²SCAN.", "With unscreened exchange a metal's shear constants may be further off."], "caution": "Some of these results are doubtful; see the notes after them.", "values": {"Debye temperature": 489}, "minus_measured": {"Debye temperature": 15}, "vCPU_hours": 1.8, "longest_run": "Our DFT code, r²SCANh relaxation in a fixed cell for the elastic constants (1 atom, 14×14×14 k-mesh, 1 step): 2.1 min on 16 vCPUs (AMD EPYC)", "notes_on_the_results": {"notes": ["With 4,096 k-points on the coarse mesh in place of 2,744, the bulk and shear moduli are 281 and 137 GPa, and single strains' stiffnesses move by up to 4%."]}}]}, "without_a_value": [{"methods": ["Christoffel's equation for sound, on PBE+U in our DFT code"], "why": "Our set-up doesn't run it: It has no ground state to start from. PBE+U's Hubbard U and elements' energies were fitted to oxides, and don't hold in an alloy."}, {"methods": ["small strains in a hybrid, on PBE0 in our DFT code"], "why": "It ran, and gave no value of this that we count. Its report says: There are no reliable elastic constants in PBE0. A strained cell lies 2.1 meV per atom lower than it would if its stress were linear in the strain, so the stresses give no reliable elastic constants. That can happen where a strain lets an open shell's orbitals or spins settle into another state, or where the crystal is near an instability."}], "notes_on_the_results": {"notes_on_several_methods": [{"methods": ["B3LYP, from the polycrystal's moduli", "HSE06+D3, from the polycrystal's moduli", "HSE06, from the polycrystal's moduli", "HSEsol, from the polycrystal's moduli", "r²SCAN0, from the polycrystal's moduli", "r²SCANh, from the polycrystal's moduli"], "note": "r²SCAN has next to no gap there, so that correction is rough."}]}}